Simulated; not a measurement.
{"formula": "FeCr2O4", "space_group": "Fd-3m", "property": "heat capacity and entropy", "units": {"heat capacity": "J/(K·mol of atoms)", "standard entropy": "J/(K·mol of atoms)"}, "notes": ["A measured heat capacity is at constant pressure, and so tends to lie above one at constant volume. It also includes any share of the spins and of the conduction electrons.", "A measured entropy includes any share of the spins and of the conduction electrons, and what expansion adds, which a value at a fixed volume leaves out.", "The starting structure is a measured one from the Crystallography Open Database, with 14 atoms in the primitive cell.", "Each ground state has the lowest of a few collinear magnetic orders, which needn't be the real crystal's.", "A method without structure_from relaxed the crystal itself. Its time sums all of its runs on this crystal, with any search of magnetic orders. A method with structure_from starts from that ground state, whose runs its time leaves out, and so does one with relaxed_again_from, which then relaxes the crystal by its own method. Runs on elements and free atoms, which many crystals share, are mostly left out too. Machines differ, so like runs' times can differ severalfold. K-points are counted before symmetry."], "measured": [{"quantity": "heat capacity", "value": 19.12, "conditions": "at 298.15 K, by calorimetry", "source": "assessed by Ziemniak et al., Report LM-06K145, 2007"}, {"quantity": "standard entropy", "value": 21.74, "conditions": "at 298.15 K, by integrating the heat capacity", "source": "Klemme et al., American Mineralogist, 2000"}], "calculated": {"learned potentials": [{"method": "PET-OMat, quasi-harmonic to first order, at constant pressure, on a structure that the potential relaxed and DFT didn't, at 300 K", "program": "the learned potential PET-OMat", "relaxed_again_from": "r²SCAN+U", "calculation": "quasi-harmonic phonons in a learned potential", "values": {"heat capacity": 18.9}, "minus_measured": {"heat capacity": -0.2}, "vCPU_hours": 0.1, "longest_run": "The learned potential PET-OMat, relaxation, and quasi-harmonic phonons in supercells (14-atom unit cell): 80 s on 4 vCPUs (AMD EPYC)", "notes_on_the_results": {"notes": ["Its relaxed structure has space group I4_1/amd."]}}], "GGAs": [{"method": "PBEsol, quasi-harmonic to first order, at constant pressure, with the electrons' part, if any, at 300 K, on the crystal relaxed again in that", "program": "The DFT code; the learned potential PET-OMat", "relaxed_again_from": "r²SCAN+U", "calculation": "quasi-harmonic phonons", "magnetic_order_of_its_ground_state": "ferrimagnetic", "notes": ["Learned potentials only chose its wavevectors and screened its stability."], "values": {"heat capacity": 19.6}, "minus_measured": {"heat capacity": 0.5}, "vCPU_hours": 28, "longest_run": "PBEsol single point (14 atoms, 7×7×7 k-mesh, spin-polarised): 6.8 min on 4 vCPUs (Intel Xeon)", "notes_on_the_results": {"notes": ["Its relaxed structure has space group I4_1/amd."]}}], "functionals with a Hubbard U": [{"method": "r²SCAN+U, quasi-harmonic to first order, at constant pressure, with the electrons' part, if any, at 300 K", "program": "The DFT code; the learned potential PET-OMat", "structure_from": "r²SCAN+U", "calculation": "quasi-harmonic phonons", "magnetic_order_of_its_ground_state": "ferrimagnetic", "notes": ["Learned potentials only chose its wavevectors and screened its stability."], "values": {"heat capacity": 18.5}, "minus_measured": {"heat capacity": -0.6}, "vCPU_hours": 79, "longest_run": "r²SCAN+U single point (56 atoms, 48 k-points, spin-polarised): 25 min on 16 vCPUs (Intel Xeon)", "notes_on_the_results": {"notes": ["Its relaxed structure has space group I4_1/amd."]}}]}, "without_a_value": [{"methods": ["quasi-harmonic phonons in a learned potential (potential: PET-MAD)"], "why": "Our set-up doesn't run it: PET-MAD learned from calculations without spin."}, {"methods": ["quasi-harmonic phonons in a learned potential (potential: PET-OMAD)"], "why": "Our set-up doesn't run it: PET-OMAD learned from calculations without spin."}], "notes_on_the_results": {"notes": ["The ground states with a U are in r²SCAN+U (U = 2.5 eV on Fe and 1 eV on Cr)."]}}